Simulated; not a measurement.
{"formula": "VNi3", "space_group": "I4/mmm", "property": "cell", "units": {"volume": "Å³ per atom", "a": "Å", "c": "Å"}, "notes": ["The measured volume is a single paper's, mostly at room temperature, and other papers' can differ from it by 1 or 2%.", "A calculated cell leaves out zero-point and thermal expansion, unless its method names them.", "The starting structure is a measured one from the Crystallography Open Database, with 4 atoms in the primitive cell.", "Each ground state has the lowest of a few collinear magnetic orders, which needn't be the real crystal's.", "A method without structure_from relaxed the crystal itself. Its time sums all of its runs on this crystal, with any search of magnetic orders. A method with structure_from starts from that ground state, whose runs its time leaves out, and so does one with relaxed_again_from, which then relaxes the crystal by its own method. Runs on elements and free atoms, which many crystals share, are mostly left out too. Machines differ, so like runs' times can differ severalfold. K-points are counted before symmetry."], "measured": [{"quantity": "volume", "value": 11.31, "conditions": "at an unlisted temperature", "source": "High Temp. Alloys: Theory Des., Conf. Proc., page 115, 1984; COD 1537762"}, {"quantity": "a", "value": 3.54, "conditions": "at an unlisted temperature", "source": "High Temp. Alloys: Theory Des., Conf. Proc., page 115, 1984; COD 1537762"}, {"quantity": "c", "value": 7.22, "conditions": "at an unlisted temperature", "source": "High Temp. Alloys: Theory Des., Conf. Proc., page 115, 1984; COD 1537762"}], "calculated": {"learned potentials": [{"method": "MACE-MPA-0 (a learned potential that was trained on PBE), at its own relaxed structure and not DFT's", "program": "UPET 0.3.1; MACE 0.3.16; ASE 3.30", "calculation": "a look by learned potentials", "values": {"volume": 11.33}, "minus_measured": {"volume": 0.02}, "vCPU_hours": 0.44, "longest_run": "The learned potentials MACE-MPA-0, PET-MAD, PET-OMat and PET-OMATPES, relaxation in each (24 atoms): 39 s on 4 vCPUs (AMD EPYC)", "time_is_shared_with": ["PET-OMATPES", "PET-OMat"]}, {"method": "PET-OMat (a learned potential that was trained on PBE), at its own relaxed structure and not DFT's", "program": "UPET 0.3.1; MACE 0.3.16; ASE 3.30", "calculation": "a look by learned potentials", "values": {"volume": 11.17}, "minus_measured": {"volume": -0.14}, "vCPU_hours": 0.44, "longest_run": "The learned potentials MACE-MPA-0, PET-MAD, PET-OMat and PET-OMATPES, relaxation in each (24 atoms): 39 s on 4 vCPUs (AMD EPYC)", "time_is_shared_with": ["PET-OMATPES", "MACE-MPA-0"]}, {"method": "PET-OMATPES (a learned potential that was trained on r²SCAN), at its own relaxed structure and not DFT's", "program": "UPET 0.3.1; MACE 0.3.16; ASE 3.30", "calculation": "a look by learned potentials", "values": {"volume": 10.86}, "minus_measured": {"volume": -0.45}, "vCPU_hours": 0.44, "longest_run": "The learned potentials MACE-MPA-0, PET-MAD, PET-OMat and PET-OMATPES, relaxation in each (24 atoms): 39 s on 4 vCPUs (AMD EPYC)", "time_is_shared_with": ["PET-OMat", "MACE-MPA-0"]}], "the local density approximation": [{"method": "LDA", "program": "our DFT code", "values": {"volume": 10.43, "a": 3.444, "c": 7.036}, "minus_measured": {"volume": -0.88, "a": -0.096, "c": -0.184}, "volume_above_measured_percent": -7.8, "magnetic_order": "none", "vCPU_hours": 0.087, "longest_run": "Our DFT code, LDA relaxation (4 atoms, 5,488 k-points, 4 steps): 13 s on 4 vCPUs (AMD EPYC)"}], "GGAs": [{"method": "AM05", "program": "VASP 6.6.1", "values": {"volume": 10.74, "a": 3.477, "c": 7.103}, "minus_measured": {"volume": -0.57, "a": -0.063, "c": -0.117}, "volume_above_measured_percent": -5.1, "magnetic_order": "none"}, {"method": "BLYP", "program": "our DFT code", "values": {"volume": 11.72, "a": 3.579, "c": 7.318}, "minus_measured": {"volume": 0.41, "a": 0.039, "c": 0.098}, "volume_above_measured_percent": 3.6, "magnetic_order": "none", "vCPU_hours": 0.097, "longest_run": "Our DFT code, BLYP relaxation (4 atoms, 4,500 k-points, 4 steps): 15 s on 4 vCPUs (AMD EPYC)"}, {"method": "PBE", "program": "VASP 6.6.1", "values": {"volume": 11.24, "a": 3.531, "c": 7.213}, "minus_measured": {"volume": -0.07, "a": -0.009, "c": -0.007}, "volume_above_measured_percent": -0.6, "magnetic_order": "none"}, {"method": "PBE", "program": "our DFT code", "values": {"volume": 11.23, "a": 3.53, "c": 7.211}, "minus_measured": {"volume": -0.08, "a": -0.01, "c": -0.009}, "volume_above_measured_percent": -0.7, "magnetic_order": "none", "vCPU_hours": 0.092, "longest_run": "Our DFT code, PBE relaxation (4 atoms, 4,800 k-points, 4 steps): 16 s on 4 vCPUs (AMD EPYC)"}, {"method": "PBEsol", "program": "our DFT code", "values": {"volume": 10.76, "a": 3.48, "c": 7.109}, "minus_measured": {"volume": -0.55, "a": -0.06, "c": -0.111}, "volume_above_measured_percent": -4.8, "magnetic_order": "none", "vCPU_hours": 0.086, "longest_run": "Our DFT code, PBEsol relaxation (4 atoms, 4,800 k-points, 4 steps): 12 s on 4 vCPUs (AMD EPYC)"}, {"method": "PBEsol", "program": "VASP 6.6.1", "values": {"volume": 10.77, "a": 3.482, "c": 7.11}, "minus_measured": {"volume": -0.54, "a": -0.058, "c": -0.11}, "volume_above_measured_percent": -4.7, "magnetic_order": "none"}, {"method": "revPBE", "program": "our DFT code", "values": {"volume": 11.44, "a": 3.551, "c": 7.254}, "minus_measured": {"volume": 0.13, "a": 0.011, "c": 0.034}, "volume_above_measured_percent": 1.1, "magnetic_order": "none", "vCPU_hours": 0.094, "longest_run": "Our DFT code, revPBE relaxation (4 atoms, 4,800 k-points, 4 steps): 16 s on 4 vCPUs (AMD EPYC)"}, {"method": "RPBE", "program": "our DFT code", "values": {"volume": 11.52, "a": 3.56, "c": 7.272}, "minus_measured": {"volume": 0.21, "a": 0.02, "c": 0.052}, "volume_above_measured_percent": 1.8, "magnetic_order": "none", "vCPU_hours": 0.097, "longest_run": "Our DFT code, RPBE relaxation (4 atoms, 4,800 k-points, 4 steps): 16 s on 4 vCPUs (AMD EPYC)"}], "GGAs with dispersion forces": [{"method": "BEEF-vdW", "program": "VASP 6.6.1", "values": {"volume": 11.41, "a": 3.547, "c": 7.252}, "minus_measured": {"volume": 0.1, "a": 0.007, "c": 0.032}, "volume_above_measured_percent": 0.8, "magnetic_order": "none"}, {"method": "optB86b-vdW", "program": "VASP 6.6.1", "values": {"volume": 10.97, "a": 3.503, "c": 7.155}, "minus_measured": {"volume": -0.34, "a": -0.037, "c": -0.065}, "volume_above_measured_percent": -3.0, "magnetic_order": "none"}, {"method": "optB88-vdW", "program": "VASP 6.6.1", "values": {"volume": 11.16, "a": 3.522, "c": 7.198}, "minus_measured": {"volume": -0.15, "a": -0.018, "c": -0.022}, "volume_above_measured_percent": -1.3, "magnetic_order": "none"}, {"method": "PBE+D3", "program": "our DFT code", "values": {"volume": 10.84, "a": 3.488, "c": 7.125}, "minus_measured": {"volume": -0.47, "a": -0.052, "c": -0.095}, "volume_above_measured_percent": -4.2, "magnetic_order": "none", "vCPU_hours": 0.09, "longest_run": "Our DFT code, PBE+D3 relaxation (4 atoms, 4,800 k-points, 4 steps): 12 s on 4 vCPUs (AMD EPYC)"}, {"method": "rev-vdW-DF2", "program": "VASP 6.6.1", "values": {"volume": 11.01, "a": 3.506, "c": 7.167}, "minus_measured": {"volume": -0.3, "a": -0.034, "c": -0.053}, "volume_above_measured_percent": -2.6, "magnetic_order": "none"}, {"method": "revPBE+D3", "program": "our DFT code", "values": {"volume": 10.67, "a": 3.47, "c": 7.087}, "minus_measured": {"volume": -0.64, "a": -0.07, "c": -0.133}, "volume_above_measured_percent": -5.7, "magnetic_order": "none", "vCPU_hours": 0.094, "longest_run": "Our DFT code, revPBE+D3 relaxation (4 atoms, 4,800 k-points, 4 steps): 14 s on 4 vCPUs (AMD EPYC)"}, {"method": "rVV10", "program": "VASP 6.6.1", "values": {"volume": 11.4, "a": 3.547, "c": 7.247}, "minus_measured": {"volume": 0.09, "a": 0.007, "c": 0.027}, "volume_above_measured_percent": 0.8, "magnetic_order": "none"}, {"method": "vdW-DF-cx", "program": "VASP 6.6.1", "values": {"volume": 10.82, "a": 3.486, "c": 7.125}, "minus_measured": {"volume": -0.49, "a": -0.054, "c": -0.095}, "volume_above_measured_percent": -4.3, "magnetic_order": "none"}, {"method": "vdW-DF2", "program": "VASP 6.6.1", "values": {"volume": 12.03, "a": 3.611, "c": 7.381}, "minus_measured": {"volume": 0.72, "a": 0.071, "c": 0.161}, "volume_above_measured_percent": 6.4, "magnetic_order": "none"}, {"method": "vdW-DF3-opt2", "program": "VASP 6.6.1", "values": {"volume": 10.97, "a": 3.503, "c": 7.156}, "minus_measured": {"volume": -0.34, "a": -0.037, "c": -0.064}, "volume_above_measured_percent": -3.0, "magnetic_order": "none"}], "meta-GGAs": [{"method": "LAK", "program": "VASP 6.6.1", "values": {"volume": 11.35, "a": 3.541, "c": 7.242}, "minus_measured": {"volume": 0.04, "a": 0.001, "c": 0.022}, "volume_above_measured_percent": 0.3, "magnetic_order": "none"}, {"method": "MS2", "program": "VASP 6.6.1", "values": {"volume": 10.79, "a": 3.483, "c": 7.115}, "minus_measured": {"volume": -0.52, "a": -0.057, "c": -0.105}, "volume_above_measured_percent": -4.6, "magnetic_order": "none"}, {"method": "OFR2", "program": "VASP 6.6.1", "values": {"volume": 10.78, "a": 3.484, "c": 7.108}, "minus_measured": {"volume": -0.53, "a": -0.056, "c": -0.112}, "volume_above_measured_percent": -4.7, "magnetic_order": "none"}, {"method": "revTPSS", "program": "VASP 6.6.1", "values": {"volume": 10.74, "a": 3.478, "c": 7.102}, "minus_measured": {"volume": -0.57, "a": -0.062, "c": -0.118}, "volume_above_measured_percent": -5.0, "magnetic_order": "none"}, {"method": "r²SCAN", "program": "our DFT code", "values": {"volume": 10.85, "a": 3.49, "c": 7.131}, "minus_measured": {"volume": -0.46, "a": -0.05, "c": -0.089}, "volume_above_measured_percent": -4.0, "magnetic_order": "none", "vCPU_hours": 0.15, "longest_run": "Our DFT code, r²SCAN relaxation (4 atoms, 4,800 k-points, 7 steps): 10 s on 16 vCPUs (AMD EPYC)"}, {"method": "r²SCAN", "program": "VASP 6.6.1", "values": {"volume": 10.84, "a": 3.488, "c": 7.129}, "minus_measured": {"volume": -0.47, "a": -0.052, "c": -0.091}, "volume_above_measured_percent": -4.2, "magnetic_order": "none"}, {"method": "r²SCAN", "program": "ABINIT 10.8.3", "values": {"volume": 10.92, "a": 3.495, "c": 7.147}, "minus_measured": {"volume": -0.39, "a": -0.045, "c": -0.073}, "volume_above_measured_percent": -3.5, "magnetic_order": "none"}, {"method": "r²SCAN+D3", "program": "our DFT code", "values": {"volume": 10.68, "a": 3.471, "c": 7.093}, "minus_measured": {"volume": -0.63, "a": -0.069, "c": -0.127}, "volume_above_measured_percent": -5.5, "magnetic_order": "none", "vCPU_hours": 0.18, "longest_run": "Our DFT code, r²SCAN+D3 single point (8 atoms, 500 k-points, spin-polarised, light settings): 14 s on 16 vCPUs (Intel Xeon)"}, {"method": "r²SCAN+D4", "program": "our DFT code", "values": {"volume": 10.77, "a": 3.481, "c": 7.112}, "minus_measured": {"volume": -0.54, "a": -0.059, "c": -0.108}, "volume_above_measured_percent": -4.8, "magnetic_order": "none", "vCPU_hours": 0.2, "longest_run": "Our DFT code, r²SCAN+D4 single point (8 atoms, 500 k-points, spin-polarised, light settings): 17 s on 16 vCPUs (Intel Xeon)"}, {"method": "r²SCAN+rVV10", "program": "our DFT code", "values": {"volume": 10.76, "a": 3.479, "c": 7.109}, "minus_measured": {"volume": -0.55, "a": -0.061, "c": -0.111}, "volume_above_measured_percent": -4.9, "magnetic_order": "none", "vCPU_hours": 0.22, "longest_run": "Our DFT code, r²SCAN+rVV10 single point (8 atoms, 500 k-points, spin-polarised, light settings): 18 s on 16 vCPUs (Intel Xeon)"}, {"method": "r²SCAN-L", "program": "VASP 6.6.1", "values": {"volume": 11.09, "a": 3.516, "c": 7.177}, "minus_measured": {"volume": -0.22, "a": -0.024, "c": -0.043}, "volume_above_measured_percent": -2.0, "magnetic_order": "none"}], "hybrid functionals": [{"method": "B3LYP", "program": "our DFT code", "values": {"volume": 11.19, "a": 3.521, "c": 7.222}, "minus_measured": {"volume": -0.12, "a": -0.019, "c": 0.002}, "volume_above_measured_percent": -1.0, "magnetic_order": "none", "vCPU_hours": 2.8, "longest_run": "Our DFT code, B3LYP relaxation (4 atoms, 600 k-points, 5 steps): 3.9 min on 16 vCPUs (Intel Xeon)"}, {"method": "HSE06", "program": "our DFT code", "values": {"volume": 10.76, "a": 3.477, "c": 7.117}, "minus_measured": {"volume": -0.55, "a": -0.063, "c": -0.103}, "volume_above_measured_percent": -4.9, "magnetic_order": "none", "vCPU_hours": 2.1, "longest_run": "Our DFT code, HSE06 single point (4 atoms, 600 k-points, spin-polarised): 3.2 min on 16 vCPUs (AMD EPYC)"}, {"method": "HSEsol", "program": "our DFT code", "values": {"volume": 10.54, "a": 3.45, "c": 7.081}, "minus_measured": {"volume": -0.77, "a": -0.09, "c": -0.139}, "volume_above_measured_percent": -6.8, "magnetic_order": "ferrimagnetic", "vCPU_hours": 9.0, "longest_run": "Our DFT code, HSEsol relaxation (4 atoms, 600 k-points, spin-polarised, 5 steps): 17 min on 16 vCPUs (Intel Xeon)"}, {"method": "PBE0", "program": "our DFT code", "values": {"volume": 10.74, "a": 3.475, "c": 7.115}, "minus_measured": {"volume": -0.57, "a": -0.065, "c": -0.105}, "volume_above_measured_percent": -5.0, "magnetic_order": "none", "vCPU_hours": 1.9, "longest_run": "Our DFT code, PBE0 relaxation (4 atoms, 600 k-points, 4 steps): 2.5 min on 16 vCPUs (Intel Xeon)"}, {"method": "r²SCAN0", "program": "our DFT code", "values": {"volume": 10.91, "a": 3.493, "c": 7.155}, "minus_measured": {"volume": -0.4, "a": -0.047, "c": -0.065}, "volume_above_measured_percent": -3.5, "magnetic_order": "ferrimagnetic", "vCPU_hours": 8.8, "longest_run": "Our DFT code, r²SCAN0 relaxation (4 atoms, 600 k-points, spin-polarised, 4 steps): 15 min on 16 vCPUs (Intel Xeon)"}, {"method": "r²SCANh", "program": "our DFT code", "values": {"volume": 10.72, "a": 3.475, "c": 7.101}, "minus_measured": {"volume": -0.59, "a": -0.065, "c": -0.119}, "volume_above_measured_percent": -5.3, "magnetic_order": "none", "vCPU_hours": 3.7, "longest_run": "Our DFT code, r²SCANh single point (4 atoms, 600 k-points, spin-polarised): 8.1 min on 16 vCPUs (Intel Xeon)"}]}, "without_a_value": [{"methods": ["HSE06+D3 in our DFT code"], "why": "It gave no result. The electrons did not reach self-consistency."}, {"methods": ["PBE+U in our DFT code"], "why": "Our set-up doesn't run it: PBE+U's Hubbard U and elements' energies were fitted to oxides, and don't hold in an alloy."}, {"methods": ["SCAN in VASP"], "why": "Our set-up doesn't run it."}]}